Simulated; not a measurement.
{"formula": "MgF2", "space_group": "P4_2/mnm", "property": "sound and Debye temperature", "units": {"Debye temperature": "K"}, "notes": ["The starting structure is a measured one from the Crystallography Open Database, with 6 atoms in the primitive cell.", "A method without structure_from relaxed the crystal itself. Its time sums all of its runs on this crystal, with any search of magnetic orders. A method with structure_from starts from that ground state, whose runs its time leaves out, and so does one with relaxed_again_from, which then relaxes the crystal by its own method. Runs on elements and free atoms, which many crystals share, are mostly left out too. Machines differ, so like runs' times can differ severalfold. K-points are counted before symmetry."], "measured": [{"quantity": "Debye temperature", "value": 626, "source": "quoted by Jones, thesis, 1976"}], "calculated": {"hybrid functionals": [{"method": "B3LYP, from the polycrystal's moduli", "program": "dft", "structure_from": "B3LYP", "calculation": "small strains in a hybrid", "notes": ["The DFT code strained the relaxed crystal in B3LYP. Its stresses are corrected for a coarse k-mesh by runs of r²SCAN."], "values": {"Debye temperature": 619}, "minus_measured": {"Debye temperature": -7}, "vCPU_hours": 0.31, "longest_run": "B3LYP relaxation in a fixed cell for the elastic constants (6 atoms, 54 k-points, 3 steps): 19 s on 16 vCPUs (Intel Xeon)"}, {"method": "HSE06+D3, from the polycrystal's moduli", "program": "dft", "structure_from": "HSE06+D3", "calculation": "small strains in HSE06", "notes": ["The DFT code strained the relaxed crystal in HSE06+D3. Its stresses are corrected for a coarse k-mesh by runs of r²SCAN+rVV10."], "values": {"Debye temperature": 624}, "minus_measured": {"Debye temperature": -2}, "vCPU_hours": 0.48, "longest_run": "HSE06+D3 relaxation in a fixed cell for the elastic constants (6 atoms, 54 k-points, 3 steps): 30 s on 16 vCPUs (Intel Xeon)"}, {"method": "HSE06, from the polycrystal's moduli", "program": "dft", "structure_from": "HSE06", "calculation": "small strains in HSE06", "notes": ["The DFT code strained the relaxed crystal in HSE06. Its stresses are corrected for a coarse k-mesh by runs of r²SCAN."], "values": {"Debye temperature": 619}, "minus_measured": {"Debye temperature": -7}, "vCPU_hours": 0.75, "longest_run": "HSE06 relaxation in a fixed cell for the elastic constants (6 atoms, 54 k-points, 3 steps): 88 s on 16 vCPUs (Intel Xeon)"}, {"method": "HSEsol, from the polycrystal's moduli", "program": "dft", "structure_from": "HSEsol", "calculation": "small strains in a hybrid", "notes": ["The DFT code strained the relaxed crystal in HSEsol. Its stresses are corrected for a coarse k-mesh by runs of r²SCAN."], "values": {"Debye temperature": 623}, "minus_measured": {"Debye temperature": -3}, "vCPU_hours": 0.37, "longest_run": "HSEsol relaxation in a fixed cell for the elastic constants (6 atoms, 54 k-points, 3 steps): 23 s on 16 vCPUs (AMD EPYC)"}, {"method": "PBE0, from the polycrystal's moduli", "program": "dft", "structure_from": "PBE0", "calculation": "small strains in a hybrid", "notes": ["The DFT code strained the relaxed crystal in PBE0. Its stresses are corrected for a coarse k-mesh by runs of r²SCAN."], "values": {"Debye temperature": 619}, "minus_measured": {"Debye temperature": -7}, "vCPU_hours": 0.59, "longest_run": "PBE0 relaxation in a fixed cell for the elastic constants (6 atoms, 54 k-points, 3 steps): 50 s on 16 vCPUs (AMD EPYC)"}, {"method": "r²SCAN0, from the polycrystal's moduli", "program": "dft", "structure_from": "r²SCAN0", "calculation": "small strains in a hybrid", "notes": ["The DFT code strained the relaxed crystal in r²SCAN0. Its stresses are corrected for a coarse k-mesh by runs of r²SCAN."], "values": {"Debye temperature": 636}, "minus_measured": {"Debye temperature": 10}, "vCPU_hours": 0.58, "longest_run": "r²SCAN0 relaxation in a fixed cell for the elastic constants (6 atoms, 54 k-points, 3 steps): 41 s on 16 vCPUs (Intel Xeon)"}, {"method": "r²SCANh, from the polycrystal's moduli", "program": "dft", "structure_from": "r²SCANh", "calculation": "small strains in a hybrid", "notes": ["The DFT code strained the relaxed crystal in r²SCANh. Its stresses are corrected for a coarse k-mesh by runs of r²SCAN."], "values": {"Debye temperature": 627}, "minus_measured": {"Debye temperature": 1}, "vCPU_hours": 0.25, "longest_run": "r²SCANh relaxation in a fixed cell for the elastic constants (6 atoms, 54 k-points, 2 steps): 15 s on 16 vCPUs (AMD EPYC)"}]}}